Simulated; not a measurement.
{"formula": "Ba2YCu4O8", "space_group": "Cmmm", "property": "sound and Debye temperature", "units": {"Debye temperature": "K"}, "notes": ["The starting structure is a measured one from the Crystallography Open Database, with 15 atoms in the primitive cell.", "Each ground state has the lowest of a few collinear magnetic orders, which needn't be the real crystal's.", "A method without structure_from relaxed the crystal itself. Its time sums all of its runs on this crystal, with any search of magnetic orders. A method with structure_from starts from that ground state, whose runs its time leaves out, and so does one with relaxed_again_from, which then relaxes the crystal by its own method. Runs on elements and free atoms, which many crystals share, are mostly left out too. Machines differ, so like runs' times can differ severalfold. K-points are counted before symmetry."], "measured": [{"quantity": "Debye temperature", "value": 350, "conditions": "from the low-temperature heat capacity, on the most homogeneous of four samples", "source": "Junod et al., Physica C, 1990"}], "calculated": {"hybrid functionals": [{"method": "HSE06+D3, from the polycrystal's moduli", "program": "dft", "structure_from": "HSE06+D3", "calculation": "small strains in HSE06", "magnetic_order_of_its_ground_state": "ferrimagnetic", "notes": ["The DFT code strained the relaxed crystal in HSE06+D3. Its stresses aren't corrected for its coarse k-mesh, since we make no such correction for a magnetic insulator."], "values": {"Debye temperature": 361}, "minus_measured": {"Debye temperature": 11}, "vCPU_hours": 9.4, "longest_run": "HSE06+D3 relaxation in a fixed cell for the elastic constants (30 atoms, 18 k-points, spin-polarised, 7 steps): 7.1 min on 16 vCPUs (Intel Xeon)"}, {"method": "HSE06, from the polycrystal's moduli", "program": "dft", "structure_from": "HSE06", "calculation": "small strains in HSE06", "magnetic_order_of_its_ground_state": "ferrimagnetic", "notes": ["The DFT code strained the relaxed crystal in HSE06. Its stresses aren't corrected for its coarse k-mesh, since we make no such correction for a magnetic insulator."], "values": {"Debye temperature": 331}, "minus_measured": {"Debye temperature": -19}, "vCPU_hours": 9.3, "longest_run": "HSE06 relaxation in a fixed cell for the elastic constants (30 atoms, 18 k-points, spin-polarised, 7 steps): 6.1 min on 16 vCPUs (Intel Xeon)"}, {"method": "HSEsol, from the polycrystal's moduli", "program": "dft", "structure_from": "HSEsol", "calculation": "small strains in a hybrid", "magnetic_order_of_its_ground_state": "ferrimagnetic", "notes": ["The DFT code strained the relaxed crystal in HSEsol. Its stresses aren't corrected for its coarse k-mesh, since we make no such correction for a magnetic insulator."], "values": {"Debye temperature": 372}, "minus_measured": {"Debye temperature": 22}, "vCPU_hours": 99, "longest_run": "HSEsol relaxation in a fixed cell for the elastic constants (30 atoms, 18 k-points, spin-polarised, 11 steps): 63 min on 16 vCPUs (AMD EPYC)"}, {"method": "r²SCAN0, from the polycrystal's moduli", "program": "dft", "structure_from": "r²SCAN0", "calculation": "small strains in a hybrid", "magnetic_order_of_its_ground_state": "ferrimagnetic", "notes": ["The DFT code strained the relaxed crystal in r²SCAN0. Its stresses aren't corrected for its coarse k-mesh, since we make no such correction for a magnetic insulator."], "values": {"Debye temperature": 385}, "minus_measured": {"Debye temperature": 35}, "vCPU_hours": 14, "longest_run": "r²SCAN0 relaxation in a fixed cell for the elastic constants (30 atoms, 18 k-points, spin-polarised, 5 steps): 9.1 min on 16 vCPUs (Intel Xeon)"}, {"method": "r²SCANh, from the polycrystal's moduli", "program": "dft", "structure_from": "r²SCANh", "calculation": "small strains in a hybrid", "magnetic_order_of_its_ground_state": "ferrimagnetic, undecided", "notes": ["With unscreened exchange a metal's shear constants may be further off.", "Those differ slightly, which adds to the error of any difference between the runs, and can by itself fail a check."], "values": {"Debye temperature": 392}, "minus_measured": {"Debye temperature": 42}, "vCPU_hours": 122, "longest_run": "r²SCAN relaxation in a fixed cell for the elastic constants (30 atoms, 324 k-points, spin-polarised, 6 steps): 42 min on 16 vCPUs (Intel Xeon)", "notes_on_the_results": {"notes": ["The DFT code strained the relaxed crystal in r²SCANh. Its largest moment is 0.63 μB. Its stresses are corrected for a coarse k-mesh by runs of r²SCAN.", "With 16 k-points on the coarse mesh in place of 9, the bulk and shear moduli are 119 and 48.0 GPa, and single strains' stiffnesses move by up to 2%."]}}]}, "without_a_value": [{"methods": ["small strains in a hybrid, on PBE0"], "why": "It gave no result. The electrons did not reach self-consistency."}, {"methods": ["small strains in a hybrid, on B3LYP"], "why": "It ran, and gave no value of this that we count. Its report says: There are no reliable elastic constants in B3LYP. By its stresses some strain costs next to nothing, or lowers the energy. That shows little in a magnet with next to no gap, since in our tests of HSE06 this calculation made 3 of 14 such crystals seem unstable, bcc Fe and fcc Ni among them."}]}